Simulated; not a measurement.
{"formula": "TlBiTe2", "space_group": "R-3m", "property": "cell", "units": {"volume": "Å³ per atom", "a": "Å", "c": "Å"}, "notes": ["The measured volume is a single paper's, mostly at room temperature, and other papers' can differ from it by 1 or 2%.", "A calculated cell leaves out zero-point and thermal expansion, unless its method names them.", "The starting structure is a calculated one from the Materials Project, with 4 atoms in the primitive cell.", "A method without structure_from relaxed the crystal itself. Its time sums all of its runs on this crystal, with any search of magnetic orders. A method with structure_from starts from that ground state, whose runs its time leaves out, and so does one with relaxed_again_from, which then relaxes the crystal by its own method. Runs on elements and free atoms, which many crystals share, are mostly left out too. Machines differ, so like runs' times can differ severalfold. K-points are counted before symmetry."], "measured": [{"quantity": "volume", "value": 34.19, "conditions": "at an unlisted temperature", "source": "Hockings and White, Acta Crystallographica 14, 328, 1961; COD 2310403"}, {"quantity": "a", "value": 4.527, "conditions": "at an unlisted temperature", "source": "Hockings and White, Acta Crystallographica 14, 328, 1961; COD 2310403"}, {"quantity": "c", "value": 23.118, "conditions": "at an unlisted temperature", "source": "Hockings and White, Acta Crystallographica 14, 328, 1961; COD 2310403"}], "calculated": {"the local density approximation": [{"method": "LDA", "program": "our DFT code", "values": {"volume": 32.58, "a": 4.464, "c": 22.648}, "minus_measured": {"volume": -1.61, "a": -0.063, "c": -0.47}, "volume_above_measured_percent": -4.7, "vCPU_hours": 0.077, "longest_run": "Our DFT code, LDA relaxation (4 atoms, 196 k-points, 6 steps): 14 s on 4 vCPUs (AMD EPYC)"}], "GGAs": [{"method": "AM05", "program": "VASP 6.6.1", "values": {"volume": 34.39, "a": 4.517, "c": 23.363}, "minus_measured": {"volume": 0.2, "a": -0.01, "c": 0.245}, "volume_above_measured_percent": 0.6}, {"method": "BLYP", "program": "our DFT code", "values": {"volume": 39.72, "a": 4.714, "c": 24.772}, "minus_measured": {"volume": 5.53, "a": 0.187, "c": 1.654}, "volume_above_measured_percent": 16.2, "vCPU_hours": 0.078, "longest_run": "Our DFT code, BLYP relaxation (4 atoms, 196 k-points, 6 steps): 19 s on 4 vCPUs (AMD EPYC)"}, {"method": "PBE", "program": "VASP 6.6.1", "values": {"volume": 36.3, "a": 4.585, "c": 23.926}, "minus_measured": {"volume": 2.11, "a": 0.058, "c": 0.808}, "volume_above_measured_percent": 6.2}, {"method": "PBE", "program": "our DFT code", "values": {"volume": 36.31, "a": 4.584, "c": 23.939}, "minus_measured": {"volume": 2.12, "a": 0.057, "c": 0.821}, "volume_above_measured_percent": 6.2, "vCPU_hours": 0.084, "longest_run": "Our DFT code, PBE relaxation (4 atoms, 196 k-points, 6 steps): 17 s on 4 vCPUs (AMD EPYC)"}, {"method": "PBEsol", "program": "our DFT code", "values": {"volume": 33.76, "a": 4.5, "c": 23.1}, "minus_measured": {"volume": -0.43, "a": -0.027, "c": -0.018}, "volume_above_measured_percent": -1.3, "vCPU_hours": 0.076, "longest_run": "Our DFT code, PBEsol relaxation (4 atoms, 196 k-points, 6 steps): 15 s on 4 vCPUs (AMD EPYC)"}, {"method": "PBEsol", "program": "VASP 6.6.1", "values": {"volume": 33.77, "a": 4.501, "c": 23.095}, "minus_measured": {"volume": -0.42, "a": -0.026, "c": -0.023}, "volume_above_measured_percent": -1.2}, {"method": "revPBE", "program": "our DFT code", "values": {"volume": 37.77, "a": 4.626, "c": 24.45}, "minus_measured": {"volume": 3.58, "a": 0.099, "c": 1.332}, "volume_above_measured_percent": 10.5, "vCPU_hours": 0.062, "longest_run": "Our DFT code, revPBE relaxation (4 atoms, 196 k-points, 6 steps): 15 s on 4 vCPUs (AMD EPYC)"}, {"method": "RPBE", "program": "our DFT code", "values": {"volume": 38.36, "a": 4.644, "c": 24.647}, "minus_measured": {"volume": 4.17, "a": 0.117, "c": 1.529}, "volume_above_measured_percent": 12.2, "vCPU_hours": 0.071, "longest_run": "Our DFT code, RPBE relaxation (4 atoms, 196 k-points, 6 steps): 15 s on 4 vCPUs (AMD EPYC)"}], "GGAs with dispersion forces": [{"method": "BEEF-vdW", "program": "VASP 6.6.1", "values": {"volume": 37.75, "a": 4.629, "c": 24.416}, "minus_measured": {"volume": 3.56, "a": 0.102, "c": 1.298}, "volume_above_measured_percent": 10.4}, {"method": "optB86b-vdW", "program": "VASP 6.6.1", "values": {"volume": 34.94, "a": 4.54, "c": 23.489}, "minus_measured": {"volume": 0.75, "a": 0.013, "c": 0.371}, "volume_above_measured_percent": 2.2}, {"method": "optB88-vdW", "program": "VASP 6.6.1", "values": {"volume": 35.85, "a": 4.576, "c": 23.722}, "minus_measured": {"volume": 1.66, "a": 0.049, "c": 0.604}, "volume_above_measured_percent": 4.8}, {"method": "PBE+D3", "program": "our DFT code", "values": {"volume": 34.26, "a": 4.511, "c": 23.332}, "minus_measured": {"volume": 0.07, "a": -0.016, "c": 0.214}, "volume_above_measured_percent": 0.2, "vCPU_hours": 0.08, "longest_run": "Our DFT code, PBE+D3 relaxation (4 atoms, 196 k-points, 6 steps): 15 s on 4 vCPUs (AMD EPYC)"}, {"method": "rev-vdW-DF2", "program": "VASP 6.6.1", "values": {"volume": 35.17, "a": 4.55, "c": 23.54}, "minus_measured": {"volume": 0.98, "a": 0.023, "c": 0.422}, "volume_above_measured_percent": 2.9}, {"method": "revPBE+D3", "program": "our DFT code", "values": {"volume": 33.76, "a": 4.483, "c": 23.278}, "minus_measured": {"volume": -0.43, "a": -0.044, "c": 0.16}, "volume_above_measured_percent": -1.3, "vCPU_hours": 0.091, "longest_run": "Our DFT code, revPBE+D3 relaxation (4 atoms, 196 k-points, 6 steps): 17 s on 4 vCPUs (AMD EPYC)"}, {"method": "rVV10", "program": "VASP 6.6.1", "values": {"volume": 36.58, "a": 4.617, "c": 23.778}, "minus_measured": {"volume": 2.39, "a": 0.09, "c": 0.66}, "volume_above_measured_percent": 7.0}, {"method": "vdW-DF-cx", "program": "VASP 6.6.1", "values": {"volume": 34.16, "a": 4.512, "c": 23.255}, "minus_measured": {"volume": -0.03, "a": -0.015, "c": 0.137}, "volume_above_measured_percent": -0.1}, {"method": "vdW-DF2", "program": "VASP 6.6.1", "values": {"volume": 40.35, "a": 4.748, "c": 24.797}, "minus_measured": {"volume": 6.16, "a": 0.221, "c": 1.679}, "volume_above_measured_percent": 18.0}, {"method": "vdW-DF3-opt2", "program": "VASP 6.6.1", "values": {"volume": 34.9, "a": 4.542, "c": 23.444}, "minus_measured": {"volume": 0.71, "a": 0.015, "c": 0.326}, "volume_above_measured_percent": 2.1}], "meta-GGAs": [{"method": "LAK", "program": "VASP 6.6.1", "values": {"volume": 38.95, "a": 4.679, "c": 24.655}, "minus_measured": {"volume": 4.76, "a": 0.152, "c": 1.537}, "volume_above_measured_percent": 13.9}, {"method": "MS2", "program": "VASP 6.6.1", "values": {"volume": 33.95, "a": 4.505, "c": 23.179}, "minus_measured": {"volume": -0.24, "a": -0.022, "c": 0.061}, "volume_above_measured_percent": -0.7}, {"method": "OFR2", "program": "VASP 6.6.1", "values": {"volume": 34.18, "a": 4.503, "c": 23.357}, "minus_measured": {"volume": -0.01, "a": -0.024, "c": 0.239}, "volume_above_measured_percent": 0.0}, {"method": "revTPSS", "program": "VASP 6.6.1", "values": {"volume": 34.9, "a": 4.519, "c": 23.681}, "minus_measured": {"volume": 0.71, "a": -0.008, "c": 0.563}, "volume_above_measured_percent": 2.1}, {"method": "r²SCAN", "program": "our DFT code", "values": {"volume": 35.68, "a": 4.554, "c": 23.84}, "minus_measured": {"volume": 1.49, "a": 0.027, "c": 0.722}, "volume_above_measured_percent": 4.3, "vCPU_hours": 0.087, "longest_run": "Our DFT code, r²SCAN relaxation (4 atoms, 196 k-points, 6 steps): 19 s on 4 vCPUs (AMD EPYC)"}, {"method": "r²SCAN", "program": "VASP 6.6.1", "values": {"volume": 35.68, "a": 4.554, "c": 23.836}, "minus_measured": {"volume": 1.49, "a": 0.027, "c": 0.718}, "volume_above_measured_percent": 4.4}, {"method": "r²SCAN", "program": "ABINIT 10.8.3", "values": {"volume": 35.67, "a": 4.555, "c": 23.824}, "minus_measured": {"volume": 1.48, "a": 0.028, "c": 0.706}, "volume_above_measured_percent": 4.3}, {"method": "r²SCAN+D3", "program": "our DFT code", "values": {"volume": 34.78, "a": 4.523, "c": 23.551}, "minus_measured": {"volume": 0.59, "a": -0.004, "c": 0.433}, "volume_above_measured_percent": 1.7, "vCPU_hours": 0.076, "longest_run": "Our DFT code, r²SCAN+D3 relaxation (4 atoms, 196 k-points, 6 steps): 19 s on 4 vCPUs (AMD EPYC)"}, {"method": "r²SCAN+D4", "program": "our DFT code", "values": {"volume": 35.97, "a": 4.54, "c": 24.177}, "minus_measured": {"volume": 1.78, "a": 0.013, "c": 1.059}, "volume_above_measured_percent": 5.2, "vCPU_hours": 0.092, "longest_run": "Our DFT code, r²SCAN+D4 relaxation (4 atoms, 196 k-points, 11 steps): 28 s on 4 vCPUs (AMD EPYC)"}, {"method": "r²SCAN+rVV10", "program": "our DFT code", "values": {"volume": 34.69, "a": 4.522, "c": 23.504}, "minus_measured": {"volume": 0.5, "a": -0.005, "c": 0.386}, "volume_above_measured_percent": 1.5, "vCPU_hours": 0.072, "longest_run": "Our DFT code, r²SCAN+rVV10 single point with band energies (4 atoms, 196 k-points, bands at 11 k-points): 15 s on 4 vCPUs (AMD EPYC 7R43)"}, {"method": "r²SCAN-L", "program": "VASP 6.6.1", "values": {"volume": 36.03, "a": 4.556, "c": 24.05}, "minus_measured": {"volume": 1.84, "a": 0.029, "c": 0.932}, "volume_above_measured_percent": 5.4}, {"method": "SCAN", "program": "VASP 6.6.1", "values": {"volume": 34.91, "a": 4.536, "c": 23.503}, "minus_measured": {"volume": 0.72, "a": 0.009, "c": 0.385}, "volume_above_measured_percent": 2.1}], "hybrid functionals": [{"method": "B3LYP", "program": "our DFT code", "values": {"volume": 38.43, "a": 4.65, "c": 24.632}, "minus_measured": {"volume": 4.24, "a": 0.123, "c": 1.514}, "volume_above_measured_percent": 12.4, "vCPU_hours": 0.46, "longest_run": "Our DFT code, B3LYP relaxation (4 atoms, 64 k-points, 5 steps): 38 s on 16 vCPUs (AMD EPYC)"}, {"method": "HSE06", "program": "our DFT code", "values": {"volume": 35.53, "a": 4.539, "c": 23.891}, "minus_measured": {"volume": 1.34, "a": 0.012, "c": 0.773}, "volume_above_measured_percent": 3.9, "vCPU_hours": 0.26, "longest_run": "Our DFT code, r²SCAN relaxation (4 atoms, 196 k-points, 6 steps): 19 s on 4 vCPUs (AMD EPYC)"}, {"method": "HSE06", "program": "VASP 6.6.1", "values": {"volume": 35.3, "a": 4.537, "c": 23.758}, "minus_measured": {"volume": 1.11, "a": 0.01, "c": 0.64}, "volume_above_measured_percent": 3.2}, {"method": "HSE06+D3", "program": "our DFT code", "values": {"volume": 32.9, "a": 4.447, "c": 23.053}, "minus_measured": {"volume": -1.29, "a": -0.08, "c": -0.065}, "volume_above_measured_percent": -3.8, "vCPU_hours": 0.22, "longest_run": "Our DFT code, HSE06 single point with band energies (4 atoms, 108 k-points, bands at 3 k-points): 18 s on 16 vCPUs (Intel Xeon)"}, {"method": "HSEsol", "program": "our DFT code", "values": {"volume": 33.89, "a": 4.487, "c": 23.32}, "minus_measured": {"volume": -0.3, "a": -0.04, "c": 0.202}, "volume_above_measured_percent": -0.9, "vCPU_hours": 0.55, "longest_run": "Our DFT code, HSEsol relaxation (4 atoms, 64 k-points, 6 steps): 63 s on 16 vCPUs (AMD EPYC)"}, {"method": "PBE0", "program": "our DFT code", "values": {"volume": 35.57, "a": 4.538, "c": 23.937}, "minus_measured": {"volume": 1.38, "a": 0.011, "c": 0.819}, "volume_above_measured_percent": 4.0, "vCPU_hours": 0.55, "longest_run": "Our DFT code, PBE0 relaxation (4 atoms, 64 k-points, 5 steps): 81 s on 16 vCPUs (AMD EPYC)"}, {"method": "r²SCAN0", "program": "our DFT code", "values": {"volume": 35.38, "a": 4.527, "c": 23.926}, "minus_measured": {"volume": 1.19, "a": 0.0, "c": 0.808}, "volume_above_measured_percent": 3.5, "vCPU_hours": 0.38, "longest_run": "Our DFT code, r²SCAN0 single point with band energies (4 atoms, 108 k-points, bands at 2 k-points): 41 s on 16 vCPUs (AMD EPYC)"}, {"method": "r²SCANh", "program": "our DFT code", "values": {"volume": 35.56, "a": 4.544, "c": 23.87}, "minus_measured": {"volume": 1.37, "a": 0.017, "c": 0.752}, "volume_above_measured_percent": 4.0, "vCPU_hours": 0.37, "longest_run": "Our DFT code, r²SCANh relaxation (4 atoms, 64 k-points, 4 steps): 35 s on 16 vCPUs (AMD EPYC)"}]}}